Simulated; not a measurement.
{"formula": "KZnF3", "space_group": "Pm-3m", "property": "cell", "units": {"volume": "Å³ per atom", "a": "Å"}, "notes": ["The measured volume is a single paper's, mostly at room temperature, and other papers' can differ from it by 1 or 2%.", "A calculated cell leaves out zero-point and thermal expansion, unless its method names them.", "The starting structure is a measured one from the Crystallography Open Database, with 5 atoms in the primitive cell.", "A method without structure_from relaxed the crystal itself. Its time sums all of its runs on this crystal, with any search of magnetic orders. A method with structure_from starts from that ground state, whose runs its time leaves out, and so does one with relaxed_again_from, which then relaxes the crystal by its own method. Runs on elements and free atoms, which many crystals share, are mostly left out too. Machines differ, so like runs' times can differ severalfold. K-points are counted before symmetry."], "measured": [{"quantity": "volume", "value": 13.29, "conditions": "at an unlisted temperature", "source": "Wyckoff, The Structure of Crystals, second edition, 1931; COD 5910077", "remark": "Cells that old were often given in kX units, and so may be 0.2% too short."}, {"quantity": "a", "value": 4.05, "conditions": "at an unlisted temperature", "source": "Wyckoff, The Structure of Crystals, second edition, 1931; COD 5910077"}], "calculated": {"the local density approximation": [{"method": "LDA", "program": "our DFT code", "values": {"volume": 12.54, "a": 3.973}, "minus_measured": {"volume": -0.75, "a": -0.077}, "volume_above_measured_percent": -5.6, "vCPU_hours": 0.012, "longest_run": "Our DFT code, LDA single point (5 atoms, 128 k-points, spin-polarised): 3 s on 4 vCPUs (AMD EPYC)"}], "GGAs": [{"method": "AM05", "program": "VASP 6.6.1", "values": {"volume": 13.55, "a": 4.077}, "minus_measured": {"volume": 0.26, "a": 0.027}, "volume_above_measured_percent": 2.0}, {"method": "BLYP", "program": "our DFT code", "values": {"volume": 14.42, "a": 4.162}, "minus_measured": {"volume": 1.13, "a": 0.112}, "volume_above_measured_percent": 8.5, "vCPU_hours": 0.016, "longest_run": "Our DFT code, BLYP relaxation (5 atoms, 128 k-points, 7 steps): 6 s on 4 vCPUs (AMD EPYC)"}, {"method": "PBE", "program": "our DFT code", "values": {"volume": 14.06, "a": 4.127}, "minus_measured": {"volume": 0.77, "a": 0.077}, "volume_above_measured_percent": 5.8, "vCPU_hours": 0.012, "longest_run": "Our DFT code, PBE relaxation (5 atoms, 128 k-points, 5 steps): 4 s on 4 vCPUs (AMD EPYC)"}, {"method": "PBEsol", "program": "our DFT code", "values": {"volume": 13.31, "a": 4.052}, "minus_measured": {"volume": 0.02, "a": 0.002}, "volume_above_measured_percent": 0.2, "vCPU_hours": 0.0089, "longest_run": "Our DFT code, PBEsol single point (5 atoms, 128 k-points, spin-polarised): 2 s on 4 vCPUs (AMD EPYC)"}, {"method": "revPBE", "program": "our DFT code", "values": {"volume": 14.72, "a": 4.19}, "minus_measured": {"volume": 1.43, "a": 0.14}, "volume_above_measured_percent": 10.8, "vCPU_hours": 0.012, "longest_run": "Our DFT code, revPBE single point (5 atoms, 128 k-points, spin-polarised): 3 s on 4 vCPUs (AMD EPYC)"}, {"method": "RPBE", "program": "our DFT code", "values": {"volume": 14.92, "a": 4.209}, "minus_measured": {"volume": 1.63, "a": 0.159}, "volume_above_measured_percent": 12.3, "vCPU_hours": 0.013, "longest_run": "Our DFT code, RPBE relaxation (5 atoms, 128 k-points, 6 steps): 5 s on 4 vCPUs (AMD EPYC)"}, {"method": "PBEsol, at 300 K with vibrations, on the crystal relaxed again in that", "program": "Our DFT code; the learned potential PET-OMAD; the learned potential PET-MAD; the learned potential PET-OMat", "relaxed_again_from": "r²SCAN", "calculation": "quasi-harmonic phonons", "notes": ["Learned potentials only chose its wavevectors and screened its stability."], "values": {"volume": 13.56}, "details": {"volume": "and 13.31 without them"}, "minus_measured": {"volume": 0.27}, "vCPU_hours": 0.59, "longest_run": "Our DFT code, PBEsol single point (20 atoms, 48 k-points): 25 s on 4 vCPUs (Intel Xeon)"}], "GGAs with dispersion forces": [{"method": "BEEF-vdW", "program": "VASP 6.6.1", "values": {"volume": 14.48, "a": 4.168}, "minus_measured": {"volume": 1.19, "a": 0.118}, "volume_above_measured_percent": 9.0}, {"method": "optB86b-vdW", "program": "VASP 6.6.1", "values": {"volume": 13.53, "a": 4.075}, "minus_measured": {"volume": 0.24, "a": 0.025}, "volume_above_measured_percent": 1.8}, {"method": "optB88-vdW", "program": "VASP 6.6.1", "values": {"volume": 13.6, "a": 4.082}, "minus_measured": {"volume": 0.31, "a": 0.032}, "volume_above_measured_percent": 2.4}, {"method": "PBE+D3", "program": "our DFT code", "values": {"volume": 13.74, "a": 4.096}, "minus_measured": {"volume": 0.45, "a": 0.046}, "volume_above_measured_percent": 3.4, "vCPU_hours": 0.012, "longest_run": "Our DFT code, PBE+D3 relaxation (5 atoms, 128 k-points, 5 steps): 3 s on 4 vCPUs (AMD EPYC)"}, {"method": "rev-vdW-DF2", "program": "VASP 6.6.1", "values": {"volume": 13.59, "a": 4.081}, "minus_measured": {"volume": 0.3, "a": 0.031}, "volume_above_measured_percent": 2.3}, {"method": "revPBE+D3", "program": "our DFT code", "values": {"volume": 14.07, "a": 4.128}, "minus_measured": {"volume": 0.78, "a": 0.078}, "volume_above_measured_percent": 5.9, "vCPU_hours": 0.016, "longest_run": "Our DFT code, revPBE+D3 relaxation (5 atoms, 128 k-points, 5 steps): 5 s on 4 vCPUs (AMD EPYC)"}, {"method": "rVV10", "program": "VASP 6.6.1", "values": {"volume": 13.78, "a": 4.099}, "minus_measured": {"volume": 0.49, "a": 0.049}, "volume_above_measured_percent": 3.7}, {"method": "vdW-DF-cx", "program": "VASP 6.6.1", "values": {"volume": 13.5, "a": 4.072}, "minus_measured": {"volume": 0.21, "a": 0.022}, "volume_above_measured_percent": 1.6}, {"method": "vdW-DF2", "program": "VASP 6.6.1", "values": {"volume": 14.41, "a": 4.161}, "minus_measured": {"volume": 1.12, "a": 0.111}, "volume_above_measured_percent": 8.5}, {"method": "vdW-DF3-opt2", "program": "VASP 6.6.1", "values": {"volume": 13.46, "a": 4.067}, "minus_measured": {"volume": 0.17, "a": 0.017}, "volume_above_measured_percent": 1.3}], "meta-GGAs": [{"method": "LAK", "program": "VASP 6.6.1", "values": {"volume": 13.34, "a": 4.055}, "minus_measured": {"volume": 0.05, "a": 0.005}, "volume_above_measured_percent": 0.4}, {"method": "MS2", "program": "VASP 6.6.1", "values": {"volume": 13.25, "a": 4.047}, "minus_measured": {"volume": -0.04, "a": -0.003}, "volume_above_measured_percent": -0.2}, {"method": "revTPSS", "program": "VASP 6.6.1", "values": {"volume": 13.63, "a": 4.085}, "minus_measured": {"volume": 0.34, "a": 0.035}, "volume_above_measured_percent": 2.6}, {"method": "r²SCAN", "program": "our DFT code", "values": {"volume": 13.25, "a": 4.046}, "minus_measured": {"volume": -0.04, "a": -0.004}, "volume_above_measured_percent": -0.3, "vCPU_hours": 0.012, "longest_run": "Our DFT code, r²SCAN relaxation (5 atoms, 128 k-points, 4 steps): 3 s on 4 vCPUs (Intel Xeon)"}, {"method": "r²SCAN", "program": "VASP 6.6.1", "values": {"volume": 13.28, "a": 4.049}, "minus_measured": {"volume": -0.01, "a": -0.001}, "volume_above_measured_percent": -0.1}, {"method": "r²SCAN+D3", "program": "our DFT code", "values": {"volume": 13.1, "a": 4.031}, "minus_measured": {"volume": -0.19, "a": -0.019}, "volume_above_measured_percent": -1.4, "vCPU_hours": 0.016, "longest_run": "Our DFT code, r²SCAN+D3 single point (5 atoms, 128 k-points, spin-polarised): 3 s on 4 vCPUs (AMD EPYC)"}, {"method": "r²SCAN+D4", "program": "our DFT code", "values": {"volume": 13.17, "a": 4.038}, "minus_measured": {"volume": -0.12, "a": -0.012}, "volume_above_measured_percent": -0.9, "vCPU_hours": 0.013, "longest_run": "Our DFT code, r²SCAN+D4 single point (5 atoms, 128 k-points, spin-polarised): 3 s on 4 vCPUs (AMD EPYC)"}, {"method": "r²SCAN+rVV10", "program": "our DFT code", "values": {"volume": 13.06, "a": 4.027}, "minus_measured": {"volume": -0.23, "a": -0.023}, "volume_above_measured_percent": -1.7, "vCPU_hours": 0.022, "longest_run": "Our DFT code, r²SCAN+rVV10 relaxation (5 atoms, 128 k-points, 4 steps): 8 s on 4 vCPUs (AMD EPYC)"}, {"method": "SCAN", "program": "VASP 6.6.1", "values": {"volume": 13.09, "a": 4.03}, "minus_measured": {"volume": -0.2, "a": -0.02}, "volume_above_measured_percent": -1.5}, {"method": "r²SCAN, at 300 K with vibrations", "program": "Our DFT code; the learned potential PET-OMAD; the learned potential PET-MAD; the learned potential PET-OMat", "structure_from": "r²SCAN", "calculation": "quasi-harmonic phonons", "notes": ["Learned potentials only chose its wavevectors and screened its stability."], "values": {"volume": 13.49}, "details": {"volume": "and 13.25 without them"}, "minus_measured": {"volume": 0.2}, "vCPU_hours": 1.1, "longest_run": "Our DFT code, r²SCAN single point (20 atoms, 48 k-points): 53 s on 4 vCPUs (Intel Xeon)"}], "hybrid functionals": [{"method": "B3LYP", "program": "our DFT code", "values": {"volume": 13.85, "a": 4.106}, "minus_measured": {"volume": 0.56, "a": 0.056}, "volume_above_measured_percent": 4.2, "vCPU_hours": 0.084, "longest_run": "Our DFT code, B3LYP relaxation (5 atoms, 54 k-points, 5 steps): 11 s on 16 vCPUs (AMD EPYC)"}, {"method": "HSE06", "program": "our DFT code", "values": {"volume": 13.57, "a": 4.079}, "minus_measured": {"volume": 0.28, "a": 0.029}, "volume_above_measured_percent": 2.1, "vCPU_hours": 0.12, "longest_run": "Our DFT code, HSE06 relaxation (5 atoms, 54 k-points, 4 steps): 19 s on 16 vCPUs (AMD EPYC)"}, {"method": "HSE06+D3", "program": "our DFT code", "values": {"volume": 13.2, "a": 4.041}, "minus_measured": {"volume": -0.09, "a": -0.009}, "volume_above_measured_percent": -0.7, "vCPU_hours": 0.11, "longest_run": "Our DFT code, HSE06+D3 relaxation (5 atoms, 54 k-points, 4 steps): 13 s on 16 vCPUs (Intel Xeon)"}, {"method": "HSEsol", "program": "our DFT code", "values": {"volume": 13.02, "a": 4.022}, "minus_measured": {"volume": -0.27, "a": -0.028}, "volume_above_measured_percent": -2.0, "vCPU_hours": 0.084, "longest_run": "Our DFT code, HSEsol relaxation (5 atoms, 54 k-points, 4 steps): 10 s on 16 vCPUs (AMD EPYC)"}, {"method": "PBE0", "program": "our DFT code", "values": {"volume": 13.54, "a": 4.076}, "minus_measured": {"volume": 0.25, "a": 0.026}, "volume_above_measured_percent": 1.9, "vCPU_hours": 0.09, "longest_run": "Our DFT code, PBE0 relaxation (5 atoms, 54 k-points, 4 steps): 9 s on 16 vCPUs (AMD EPYC)"}, {"method": "r²SCAN0", "program": "our DFT code", "values": {"volume": 13.04, "a": 4.025}, "minus_measured": {"volume": -0.25, "a": -0.025}, "volume_above_measured_percent": -1.9, "vCPU_hours": 0.11, "longest_run": "Our DFT code, r²SCAN0 relaxation (5 atoms, 54 k-points, 4 steps): 14 s on 16 vCPUs (Intel Xeon)"}, {"method": "r²SCANh", "program": "our DFT code", "values": {"volume": 13.16, "a": 4.037}, "minus_measured": {"volume": -0.13, "a": -0.013}, "volume_above_measured_percent": -0.9, "vCPU_hours": 0.09, "longest_run": "Our DFT code, r²SCANh relaxation (5 atoms, 54 k-points, 4 steps): 12 s on 16 vCPUs (Intel Xeon)"}], "quantum Monte Carlo and coupled clusters": [{"method": "AFQMC", "program": "Our DFT code; VASP 6.6.1", "structure_from": "r²SCAN", "calculation": "AFQMC on the volume", "qualified_as": {"volume": "in a supercell of 5 atoms, carried to the infinite crystal by the RPA"}, "uncertainty_of_the_calculation": {"volume": 0.19}, "notes": ["Our DFT code calculated the energy by auxiliary-field quantum Monte Carlo (AFQMC) at 11.99, 13.25 and 14.64 Å³ per atom, in a supercell of 5 atoms at one k-point, with a basis made from PBEsol's orbitals. VASP carried it to the infinite crystal by the random-phase approximation (RPA) on Hartree–Fock orbitals."], "values": {"volume": 13.31}, "minus_measured": {"volume": 0.02}}]}, "without_a_value": [{"methods": ["OFR2 in VASP"], "why": "Our set-up doesn't run it."}]}